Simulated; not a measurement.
{"formula": "Na2MoO4", "space_group": "Fd-3m", "property": "formation and cohesive energy", "units": {"formation energy": "eV per atom", "cohesive energy": "eV per atom"}, "notes": ["A measured enthalpy of formation is usually for about 298 K, and from the elements in their standard states. It includes zero-point motion and the heat that the compound and its elements take up from 0 K, which a calculated formation energy leaves out.", "The measured volume is a single paper's, mostly at room temperature, and other papers' can differ from it by 1 or 2%.", "The starting structure is a measured one from the Crystallography Open Database, with 14 atoms in the primitive cell.", "The ground states with a U are in PBE+U (U = 4.38 eV on Mo).", "A method without structure_from relaxed the crystal itself. Its time sums all of its runs on this crystal, with any search of magnetic orders. A method with structure_from starts from that ground state, whose runs its time leaves out, and so does one with relaxed_again_from, which then relaxes the crystal by its own method. Runs on elements and free atoms, which many crystals share, are mostly left out too. Machines differ, so like runs' times can differ severalfold. K-points are counted before symmetry."], "measured": [{"quantity": "enthalpy of formation", "value": -2.17, "conditions": "at 298 K, by solution calorimetry, taken here to be of the form with space group Fd-3m", "source": "assessed by Benalia et al., Journal of Physical and Chemical Reference Data, 2023"}, {"quantity": "cohesive energy", "value": 4.94, "conditions": "as an enthalpy, which we made from the first enthalpy of formation above and the elements' measured enthalpies of atomisation at 298 K", "source": "for the elements, Cox et al., CODATA Key Values for Thermodynamics, 1989; McBride et al., NASA Glenn Coefficients for Calculating Thermodynamic Properties of Individual Species, 2002", "remark": "Vibrations, and the free atoms' spin–orbit coupling, usually put such a value below the cohesive energy that is calculated without them, most of all with light or with heavy elements."}], "calculated": {"learned potentials": [{"method": "PET-MAD (a learned potential that was trained on r²SCAN), at its own relaxed structure and not DFT's", "program": "UPET 0.3.1; MACE 0.3.16; ASE 3.30", "values": {"formation energy": -2.234}, "minus_measured": {"formation energy": -0.064}, "vCPU_hours": 0.55, "longest_run": "The learned potentials MACE-MPA-0, PET-MAD, PET-OMat and PET-OMATPES, relaxation in each (44 atoms): 87 s on 4 vCPUs (AMD EPYC)", "time_is_shared_with": ["PET-OMATPES"]}, {"method": "PET-OMATPES (a learned potential that was trained on r²SCAN), at its own relaxed structure and not DFT's", "program": "UPET 0.3.1; MACE 0.3.16; ASE 3.30", "values": {"formation energy": -2.243}, "minus_measured": {"formation energy": -0.073}, "vCPU_hours": 0.55, "longest_run": "The learned potentials MACE-MPA-0, PET-MAD, PET-OMat and PET-OMATPES, relaxation in each (44 atoms): 87 s on 4 vCPUs (AMD EPYC)", "time_is_shared_with": ["PET-MAD"]}], "the local density approximation": [{"method": "LDA", "program": "our DFT code", "notes": ["Its PAW files were made for PBE, and in tests two programs' LDA formation energies typically differed by 0.01 eV per atom, and by 0.02 in oxides."], "values": {"formation energy": -2.287}, "minus_measured": {"formation energy": -0.117}, "volume_above_measured_percent": -6.5, "vCPU_hours": 0.02, "longest_run": "Our DFT code, LDA relaxation (14 atoms, 4×4×4 k-mesh, 5 steps): 5 s on 4 vCPUs (AMD EPYC)"}], "GGAs": [{"method": "BLYP", "program": "our DFT code", "values": {"formation energy": -2.245}, "minus_measured": {"formation energy": -0.075}, "volume_above_measured_percent": 6.0, "vCPU_hours": 0.022, "longest_run": "Our DFT code, BLYP relaxation (14 atoms, 4×4×4 k-mesh, 7 steps): 8 s on 4 vCPUs (AMD EPYC)"}, {"method": "PBE", "program": "VASP 6.6.1", "values": {"formation energy": -2.081}, "minus_measured": {"formation energy": 0.089}, "volume_above_measured_percent": 3.7}, {"method": "PBE", "program": "our DFT code", "values": {"formation energy": -2.08}, "minus_measured": {"formation energy": 0.09}, "volume_above_measured_percent": 3.6, "vCPU_hours": 0.021, "longest_run": "Our DFT code, PBE relaxation (14 atoms, 4×4×4 k-mesh, 6 steps): 5 s on 4 vCPUs (AMD EPYC)"}, {"method": "PBEsol", "program": "our DFT code", "values": {"formation energy": -2.083}, "minus_measured": {"formation energy": 0.087}, "volume_above_measured_percent": -0.7, "vCPU_hours": 0.02, "longest_run": "Our DFT code, PBEsol single point (14 atoms, 4×4×4 k-mesh, spin-polarised): 4 s on 4 vCPUs (AMD EPYC)"}, {"method": "PBEsol", "program": "VASP 6.6.1", "values": {"formation energy": -2.087}, "minus_measured": {"formation energy": 0.083}, "volume_above_measured_percent": -0.5}, {"method": "revPBE", "program": "our DFT code", "values": {"formation energy": -1.985}, "minus_measured": {"formation energy": 0.185}, "volume_above_measured_percent": 8.8, "vCPU_hours": 0.023, "longest_run": "Our DFT code, revPBE relaxation (14 atoms, 4×4×4 k-mesh, 8 steps): 9 s on 4 vCPUs (AMD EPYC)"}, {"method": "RPBE", "program": "our DFT code", "values": {"formation energy": -1.99}, "minus_measured": {"formation energy": 0.18}, "volume_above_measured_percent": 9.9, "vCPU_hours": 0.036, "longest_run": "Our DFT code, RPBE relaxation (14 atoms, 4×4×4 k-mesh, 8 steps): 19 s on 4 vCPUs (Intel Xeon)"}], "GGAs with dispersion forces": [{"method": "BEEF-vdW", "program": "VASP 6.6.1", "values": {"formation energy": -2.131}, "minus_measured": {"formation energy": 0.039}, "volume_above_measured_percent": 4.7}, {"method": "optB86b-vdW", "program": "VASP 6.6.1", "values": {"formation energy": -2.203}, "minus_measured": {"formation energy": -0.033}, "volume_above_measured_percent": 0.0}, {"method": "optB88-vdW", "program": "VASP 6.6.1", "values": {"formation energy": -2.298}, "minus_measured": {"formation energy": -0.128}, "volume_above_measured_percent": 0.0}, {"method": "PBE+D3", "program": "our DFT code", "values": {"formation energy": -2.11}, "minus_measured": {"formation energy": 0.06}, "volume_above_measured_percent": -0.5, "vCPU_hours": 0.018, "longest_run": "Our DFT code, PBE+D3 relaxation (14 atoms, 4×4×4 k-mesh, 4 steps): 4 s on 4 vCPUs (AMD EPYC)"}, {"method": "rev-vdW-DF2", "program": "VASP 6.6.1", "values": {"formation energy": -2.191}, "minus_measured": {"formation energy": -0.021}, "volume_above_measured_percent": 0.3}, {"method": "revPBE+D3", "program": "our DFT code", "values": {"formation energy": -2.042}, "minus_measured": {"formation energy": 0.128}, "volume_above_measured_percent": 0.3, "vCPU_hours": 0.02, "longest_run": "Our DFT code, revPBE+D3 single point with band energies (14 atoms, 4×4×4 k-mesh, bands at 33 k-points): 6 s on 4 vCPUs (Intel Xeon)"}, {"method": "rVV10", "program": "VASP 6.6.1", "values": {"formation energy": -2.244}, "minus_measured": {"formation energy": -0.074}, "volume_above_measured_percent": 0.3}, {"method": "vdW-DF-cx", "program": "VASP 6.6.1", "values": {"formation energy": -2.128}, "minus_measured": {"formation energy": 0.042}, "volume_above_measured_percent": 1.2}, {"method": "vdW-DF2", "program": "VASP 6.6.1", "values": {"formation energy": -2.418}, "minus_measured": {"formation energy": -0.248}, "volume_above_measured_percent": 4.0}, {"method": "vdW-DF3-opt2", "program": "VASP 6.6.1", "values": {"formation energy": -2.215}, "minus_measured": {"formation energy": -0.045}, "volume_above_measured_percent": -0.7}, {"method": "BEEF-vdW, with its ensemble's spread", "program": "VASP 6.6.1", "relaxed_again_from": "r²SCAN", "uncertainty_of_the_calculation": {"formation energy": 0.21}, "values": {"formation energy": -2.131}, "minus_measured": {"formation energy": 0.039}}], "meta-GGAs": [{"method": "LAK", "program": "VASP 6.6.1", "values": {"formation energy": -2.335}, "minus_measured": {"formation energy": -0.165}, "volume_above_measured_percent": -2.7}, {"method": "MS2", "program": "VASP 6.6.1", "values": {"formation energy": -2.088}, "minus_measured": {"formation energy": 0.082}, "volume_above_measured_percent": -1.5}, {"method": "revTPSS", "program": "VASP 6.6.1", "notes": ["In our tests this functional took one or more elements, which it isn't run on, to energies that seem too low by over 0.1 eV per atom. A compound could do the same."], "values": {"formation energy": -2.013}, "minus_measured": {"formation energy": 0.157}, "volume_above_measured_percent": 1.3}, {"method": "r²SCAN", "program": "our DFT code", "values": {"formation energy": -2.239, "cohesive energy": 4.97}, "minus_measured": {"formation energy": -0.069, "cohesive energy": 0.03}, "volume_above_measured_percent": -1.4, "vCPU_hours": 0.043, "longest_run": "Our DFT code, r²SCAN single point (14 atoms, 4×4×4 k-mesh, spin-polarised): 16 s on 4 vCPUs (Intel Xeon)"}, {"method": "r²SCAN", "program": "VASP 6.6.1", "values": {"formation energy": -2.256, "cohesive energy": 4.97}, "minus_measured": {"formation energy": -0.086, "cohesive energy": 0.03}, "volume_above_measured_percent": -2.0}, {"method": "r²SCAN", "program": "ABINIT 10.8.3", "notes": ["With this program's PAW files, the formation energies of some oxides, nitrides and fluorides lay 0.04 to 0.07 eV per atom from another program's in tests."], "values": {"formation energy": -2.225}, "minus_measured": {"formation energy": -0.055}, "volume_above_measured_percent": -0.6}, {"method": "r²SCAN+D3", "program": "our DFT code", "values": {"formation energy": -2.259}, "minus_measured": {"formation energy": -0.089}, "volume_above_measured_percent": -3.2, "vCPU_hours": 0.037, "longest_run": "Our DFT code, r²SCAN+D3 single point (14 atoms, 4×4×4 k-mesh, spin-polarised): 14 s on 4 vCPUs (Intel Xeon)"}, {"method": "r²SCAN+D4", "program": "our DFT code", "values": {"formation energy": -2.261}, "minus_measured": {"formation energy": -0.091}, "volume_above_measured_percent": -2.4, "vCPU_hours": 0.034, "longest_run": "Our DFT code, r²SCAN+D4 relaxation (14 atoms, 4×4×4 k-mesh, 4 steps): 13 s on 4 vCPUs (Intel Xeon)"}, {"method": "r²SCAN+rVV10", "program": "our DFT code", "values": {"formation energy": -2.26, "cohesive energy": 5.07}, "minus_measured": {"formation energy": -0.09, "cohesive energy": 0.13}, "volume_above_measured_percent": -3.0, "vCPU_hours": 0.027, "longest_run": "Our DFT code, r²SCAN+rVV10 relaxation (14 atoms, 4×4×4 k-mesh, 6 steps): 6 s on 4 vCPUs (AMD EPYC)"}, {"method": "SCAN", "program": "VASP 6.6.1", "values": {"formation energy": -2.263}, "minus_measured": {"formation energy": -0.093}, "volume_above_measured_percent": -3.2}], "functionals with a Hubbard U": [{"method": "PBE+U", "program": "our DFT code", "is_fitted_to_such_measurements": true, "notes": ["The reference energies of O₂, F₂, Cl₂ and each metal with a U, and most values of U, were fitted to measured formation enthalpies, which may have included this crystal's."], "values": {"formation energy": -2.14}, "minus_measured": {"formation energy": 0.03}, "volume_above_measured_percent": 3.8, "vCPU_hours": 0.03, "longest_run": "Our DFT code, PBE+U single point with band energies (14 atoms, 6×6×6 k-mesh, bands at 33 k-points): 9 s on 4 vCPUs (Intel Xeon)"}], "hybrid functionals": [{"method": "B3LYP", "program": "our DFT code", "values": {"formation energy": -2.269}, "minus_measured": {"formation energy": -0.099}, "volume_above_measured_percent": 2.1, "vCPU_hours": 0.29, "longest_run": "Our DFT code, B3LYP relaxation (14 atoms, 16 k-points, 4 steps): 32 s on 16 vCPUs (AMD EPYC)"}, {"method": "HSE06", "program": "our DFT code", "values": {"formation energy": -2.066}, "minus_measured": {"formation energy": 0.104}, "volume_above_measured_percent": 0.3, "vCPU_hours": 0.22, "longest_run": "Our DFT code, HSE06 relaxation (14 atoms, 16 k-points, 5 steps): 24 s on 16 vCPUs (Intel Xeon)"}, {"method": "HSE06", "program": "VASP 6.6.1", "values": {"formation energy": -2.07}, "minus_measured": {"formation energy": 0.1}, "volume_above_measured_percent": 0.7}, {"method": "HSE06+D3", "program": "our DFT code", "values": {"formation energy": -2.084}, "minus_measured": {"formation energy": 0.086}, "volume_above_measured_percent": -4.2, "vCPU_hours": 0.29, "longest_run": "Our DFT code, HSE06+D3 relaxation (14 atoms, 16 k-points, 4 steps): 27 s on 16 vCPUs (AMD EPYC)"}, {"method": "HSEsol", "program": "our DFT code", "values": {"formation energy": -2.088}, "minus_measured": {"formation energy": 0.082}, "volume_above_measured_percent": -2.7, "vCPU_hours": 0.22, "longest_run": "Our DFT code, HSEsol single point with band energies (14 atoms, 3×3×3 k-mesh, bands at 4 k-points): 21 s on 16 vCPUs (AMD EPYC)"}, {"method": "PBE0", "program": "our DFT code", "values": {"formation energy": -2.078}, "minus_measured": {"formation energy": 0.092}, "volume_above_measured_percent": 0.2, "vCPU_hours": 0.17, "longest_run": "Our DFT code, PBE0 single point with band energies (14 atoms, 3×3×3 k-mesh, bands at 1 k-point): 18 s on 16 vCPUs (AMD EPYC)"}, {"method": "r²SCAN0", "program": "our DFT code", "values": {"formation energy": -2.187}, "minus_measured": {"formation energy": -0.017}, "volume_above_measured_percent": -2.8, "vCPU_hours": 0.22, "longest_run": "Our DFT code, r²SCAN0 relaxation (14 atoms, 16 k-points, 4 steps): 25 s on 16 vCPUs (Intel Xeon)"}, {"method": "r²SCANh", "program": "our DFT code", "values": {"formation energy": -2.218}, "minus_measured": {"formation energy": -0.048}, "volume_above_measured_percent": -2.0, "vCPU_hours": 0.21, "longest_run": "Our DFT code, r²SCANh relaxation (14 atoms, 16 k-points, 4 steps): 21 s on 16 vCPUs (Intel Xeon)"}], "the RPA": [{"method": "RPA", "program": "VASP 6.6.1", "structure_from": "r²SCAN", "uncertainty_of_the_calculation": {"formation energy": 0.03, "cohesive energy": 0.05}, "notes": ["The RPA's orbitals, r²SCAN's and not PBEsol's, were chosen here partly because they matched measured energies and volumes slightly better, in tests that may have included this crystal.", "In our tests on seven salts of Na, the RPA's formation energies on r²SCAN's orbitals were lower in VASP than in a second program, by 0.02 to 0.04 eV per atom."], "values": {"formation energy": -2.15, "cohesive energy": 4.75}, "minus_measured": {"formation energy": 0.02, "cohesive energy": -0.19}}], "quantum Monte Carlo and coupled clusters": [{"method": "AFQMC", "program": "Our DFT code; VASP 6.6.1", "structure_from": "r²SCAN", "uncertainty_of_the_calculation": {"cohesive energy": 0.1}, "notes": ["Our DFT code calculated the energy by auxiliary-field quantum Monte Carlo (AFQMC) for the structure that r²SCAN relaxed, in a supercell of 14 atoms at one k-point, with a basis made from PBEsol's orbitals. VASP carried it to the infinite crystal by the random-phase approximation (RPA) on Hartree–Fock orbitals."], "values": {"cohesive energy": 4.96}, "minus_measured": {"cohesive energy": 0.02}}, {"method": "diffusion Monte Carlo", "program": "QMCPACK 4.4.0; Quantum ESPRESSO 7.5", "structure_from": "r²SCAN", "uncertainty_of_the_calculation": {"cohesive energy": 0.08}, "notes": ["In our tests, compounds of Nb, Mo, Rh, Pd, W and Pt were bound too weakly, by up to 1.5 eV for each such atom, so the cohesive energy of Na₂MoO₄ may be up to 0.21 eV per atom too low, beyond its error."], "values": {"cohesive energy": 4.79}, "minus_measured": {"cohesive energy": -0.15}}]}, "without_a_value": [{"methods": ["AM05 in VASP"], "why": "It ran, and gave no value of this that we count. Its report says: Elemental O couldn't be calculated in AM05, so there is no formation energy."}, {"methods": ["r²SCAN-L in VASP"], "why": "Our set-up doesn't run it."}, {"methods": ["OFR2 in VASP"], "why": "Our set-up doesn't run it."}]}